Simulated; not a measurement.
{"formula": "Sr2TiO4", "space_group": "I4/mmm", "property": "formation and cohesive energy", "units": {"formation energy": "eV per atom", "cohesive energy": "eV per atom"}, "notes": ["A measured enthalpy of formation is usually for about 298 K, and from the elements in their standard states. It includes zero-point motion and the heat that the compound and its elements take up from 0 K, which a calculated formation energy leaves out.", "The measured volume is a single paper's, mostly at room temperature, and other papers' can differ from it by 1 or 2%.", "The starting structure is a measured one from the Crystallography Open Database, with 7 atoms in the primitive cell.", "A method without structure_from relaxed the crystal itself. Its time sums all of its runs on this crystal, with any search of magnetic orders. A method with structure_from starts from that ground state, whose runs its time leaves out, and so does one with relaxed_again_from, which then relaxes the crystal by its own method. Runs on elements and free atoms, which many crystals share, are mostly left out too. Machines differ, so like runs' times can differ severalfold. K-points are counted before symmetry."], "measured": [{"quantity": "enthalpy of formation", "value": -3.387, "conditions": "at room temperature, taken here to be of the form with space group I4/mmm", "source": "quoted by Friedrich et al., arXiv:1811.08952, 2018"}, {"quantity": "cohesive energy", "value": 6.04, "conditions": "as an enthalpy, which we made from the first enthalpy of formation above and the elements' measured enthalpies of atomisation at 298 K", "source": "for the elements, McBride et al., NASA Glenn Coefficients for Calculating Thermodynamic Properties of Individual Species, 2002; Cox et al., CODATA Key Values for Thermodynamics, 1989", "remark": "Vibrations, and the free atoms' spin–orbit coupling, usually put such a value below the cohesive energy that is calculated without them, most of all with light or with heavy elements."}], "calculated": {"learned potentials": [{"method": "MACE-MPA-0 (a learned potential that was trained on PBE), at its own relaxed structure and not DFT's", "program": "UPET 0.3.1; MACE 0.3.16; ASE 3.30", "values": {"formation energy": -2.988}, "minus_measured": {"formation energy": 0.399}, "vCPU_hours": 0.56, "longest_run": "The learned potentials MACE-MPA-0, PET-MAD, PET-OMat and PET-OMATPES, relaxation in each (8 atoms): 48 s on 4 vCPUs (AMD EPYC)", "time_is_shared_with": ["PET-MAD", "PET-OMATPES", "PET-OMat"]}, {"method": "PET-MAD (a learned potential that was trained on r²SCAN), at its own relaxed structure and not DFT's", "program": "UPET 0.3.1; MACE 0.3.16; ASE 3.30", "values": {"formation energy": -3.366}, "minus_measured": {"formation energy": 0.021}, "vCPU_hours": 0.56, "longest_run": "The learned potentials MACE-MPA-0, PET-MAD, PET-OMat and PET-OMATPES, relaxation in each (8 atoms): 48 s on 4 vCPUs (AMD EPYC)", "time_is_shared_with": ["PET-OMATPES", "PET-OMat", "MACE-MPA-0"]}, {"method": "PET-OMat (a learned potential that was trained on PBE), at its own relaxed structure and not DFT's", "program": "UPET 0.3.1; MACE 0.3.16; ASE 3.30", "values": {"formation energy": -3.047}, "minus_measured": {"formation energy": 0.34}, "vCPU_hours": 0.56, "longest_run": "The learned potentials MACE-MPA-0, PET-MAD, PET-OMat and PET-OMATPES, relaxation in each (8 atoms): 48 s on 4 vCPUs (AMD EPYC)", "time_is_shared_with": ["PET-MAD", "PET-OMATPES", "MACE-MPA-0"]}, {"method": "PET-OMATPES (a learned potential that was trained on r²SCAN), at its own relaxed structure and not DFT's", "program": "UPET 0.3.1; MACE 0.3.16; ASE 3.30", "values": {"formation energy": -3.327}, "minus_measured": {"formation energy": 0.06}, "vCPU_hours": 0.56, "longest_run": "The learned potentials MACE-MPA-0, PET-MAD, PET-OMat and PET-OMATPES, relaxation in each (8 atoms): 48 s on 4 vCPUs (AMD EPYC)", "time_is_shared_with": ["PET-MAD", "PET-OMat", "MACE-MPA-0"]}], "the local density approximation": [{"method": "LDA", "program": "our DFT code", "notes": ["Its PAW files were made for PBE, and in tests two programs' LDA formation energies typically differed by 0.01 eV per atom, and by 0.02 in oxides."], "values": {"formation energy": -3.439}, "minus_measured": {"formation energy": -0.052}, "volume_above_measured_percent": -4.5, "vCPU_hours": 0.039, "longest_run": "Our DFT code, LDA single point (7 atoms, 100 k-points, spin-polarised): 14 s on 4 vCPUs (Intel Xeon)"}], "GGAs": [{"method": "BLYP", "program": "our DFT code", "values": {"formation energy": -3.182}, "minus_measured": {"formation energy": 0.205}, "volume_above_measured_percent": 5.2, "vCPU_hours": 0.037, "longest_run": "Our DFT code, BLYP single point (7 atoms, 100 k-points, spin-polarised): 12 s on 4 vCPUs (Intel Xeon)"}, {"method": "PBE", "program": "VASP 6.6.1", "values": {"formation energy": -3.049}, "minus_measured": {"formation energy": 0.338}, "volume_above_measured_percent": 2.3}, {"method": "PBE", "program": "our DFT code", "values": {"formation energy": -3.046}, "minus_measured": {"formation energy": 0.341}, "volume_above_measured_percent": 2.3, "vCPU_hours": 0.02, "longest_run": "Our DFT code, PBE relaxation (7 atoms, 100 k-points, 6 steps): 7 s on 4 vCPUs (Intel Xeon)"}, {"method": "PBEsol", "program": "our DFT code", "values": {"formation energy": -3.155}, "minus_measured": {"formation energy": 0.232}, "volume_above_measured_percent": -1.5, "vCPU_hours": 0.039, "longest_run": "Our DFT code, PBEsol single point (7 atoms, 100 k-points, spin-polarised): 15 s on 4 vCPUs (Intel Xeon)"}, {"method": "PBEsol", "program": "VASP 6.6.1", "values": {"formation energy": -3.162}, "minus_measured": {"formation energy": 0.225}, "volume_above_measured_percent": -1.4}, {"method": "revPBE", "program": "our DFT code", "values": {"formation energy": -2.878}, "minus_measured": {"formation energy": 0.509}, "volume_above_measured_percent": 4.6, "vCPU_hours": 0.07, "longest_run": "Our DFT code, revPBE relaxation (7 atoms, 100 k-points, 8 steps): 45 s on 4 vCPUs (Intel Xeon)", "notes_on_the_results": {"notes": ["Its formation energy is from fcc Sr (space group Fm-3m, ferromagnetic in revPBE, unlike the real metal), hcp Ti (space group P6_3/mmc) and O₂ molecules."]}}, {"method": "RPBE", "program": "our DFT code", "values": {"formation energy": -2.857}, "minus_measured": {"formation energy": 0.53}, "volume_above_measured_percent": 5.4, "vCPU_hours": 0.07, "longest_run": "Our DFT code, RPBE relaxation (7 atoms, 100 k-points, 8 steps): 44 s on 4 vCPUs (Intel Xeon)", "notes_on_the_results": {"notes": ["Its formation energy is from fcc Sr (space group Fm-3m, ferromagnetic in RPBE, unlike the real metal), hcp Ti (space group P6_3/mmc) and O₂ molecules."]}}], "GGAs with dispersion forces": [{"method": "BEEF-vdW", "program": "VASP 6.6.1", "values": {"formation energy": -3.11}, "minus_measured": {"formation energy": 0.277}, "volume_above_measured_percent": 3.4}, {"method": "optB86b-vdW", "program": "VASP 6.6.1", "values": {"formation energy": -3.295}, "minus_measured": {"formation energy": 0.092}, "volume_above_measured_percent": 0.0}, {"method": "optB88-vdW", "program": "VASP 6.6.1", "values": {"formation energy": -3.385}, "minus_measured": {"formation energy": 0.002}, "volume_above_measured_percent": 0.9}, {"method": "PBE+D3", "program": "our DFT code", "values": {"formation energy": -3.148}, "minus_measured": {"formation energy": 0.239}, "volume_above_measured_percent": -0.1, "vCPU_hours": 0.021, "longest_run": "Our DFT code, PBE+D3 relaxation (7 atoms, 100 k-points, 6 steps): 7 s on 4 vCPUs (Intel Xeon)"}, {"method": "rev-vdW-DF2", "program": "VASP 6.6.1", "values": {"formation energy": -3.277}, "minus_measured": {"formation energy": 0.11}, "volume_above_measured_percent": 0.3}, {"method": "revPBE+D3", "program": "our DFT code", "values": {"formation energy": -3.07}, "minus_measured": {"formation energy": 0.317}, "volume_above_measured_percent": 0.1, "vCPU_hours": 0.029, "longest_run": "Our DFT code, revPBE+D3 single point (7 atoms, 400 k-points): 8 s on 4 vCPUs (Intel Xeon)"}, {"method": "rVV10", "program": "VASP 6.6.1", "values": {"formation energy": -3.289}, "minus_measured": {"formation energy": 0.098}, "volume_above_measured_percent": 2.8}, {"method": "vdW-DF-cx", "program": "VASP 6.6.1", "values": {"formation energy": -3.242}, "minus_measured": {"formation energy": 0.145}, "volume_above_measured_percent": -0.8}, {"method": "vdW-DF2", "program": "VASP 6.6.1", "values": {"formation energy": -3.411}, "minus_measured": {"formation energy": -0.024}, "volume_above_measured_percent": 6.6}, {"method": "vdW-DF3-opt2", "program": "VASP 6.6.1", "values": {"formation energy": -3.315}, "minus_measured": {"formation energy": 0.072}, "volume_above_measured_percent": -0.2}, {"method": "BEEF-vdW, with its ensemble's spread", "program": "VASP 6.6.1", "relaxed_again_from": "r²SCAN", "uncertainty_of_the_calculation": {"formation energy": 0.32}, "values": {"formation energy": -3.11}, "minus_measured": {"formation energy": 0.277}}], "meta-GGAs": [{"method": "LAK", "program": "VASP 6.6.1", "values": {"formation energy": -3.338}, "minus_measured": {"formation energy": 0.049}, "volume_above_measured_percent": 2.5, "notes_on_the_results": {"notes": ["Its formation energy is from fcc Sr (space group Fm-3m), ω-Ti (space group P6/mmm, ferrimagnetic in LAK, unlike the real metal; LAK puts this form 16 meV per atom lower than hcp Ti) and O₂ molecules."]}}, {"method": "MS2", "program": "VASP 6.6.1", "values": {"formation energy": -3.163}, "minus_measured": {"formation energy": 0.224}, "volume_above_measured_percent": -0.1}, {"method": "revTPSS", "program": "VASP 6.6.1", "notes": ["In our tests this functional took one or more elements, which it isn't run on, to energies that seem too low by over 0.1 eV per atom. A compound could do the same."], "values": {"formation energy": -3.129}, "minus_measured": {"formation energy": 0.258}, "volume_above_measured_percent": 0.7}, {"method": "r²SCAN", "program": "our DFT code", "notes": ["Its formation energy is from fcc Sr (space group Fm-3m, ferromagnetic in r²SCAN, unlike the real metal; the moments lower it by about 8 meV per atom), ω-Ti (space group P6/mmm, lower in r²SCAN than its usual form) and O₂ molecules."], "values": {"formation energy": -3.346, "cohesive energy": 6.15}, "minus_measured": {"formation energy": 0.041, "cohesive energy": 0.11}, "volume_above_measured_percent": 0.1, "vCPU_hours": 0.048, "longest_run": "Our DFT code, r²SCAN relaxation (7 atoms, 100 k-points, 5 steps): 25 s on 4 vCPUs (Intel Xeon)"}, {"method": "r²SCAN", "program": "VASP 6.6.1", "notes": ["Its formation energy is from fcc Sr (space group Fm-3m, ferromagnetic in r²SCAN, unlike the real metal; the moments lower it by about 8 meV per atom), ω-Ti (space group P6/mmm, lower in r²SCAN than its usual form) and O₂ molecules."], "values": {"formation energy": -3.358, "cohesive energy": 6.14}, "minus_measured": {"formation energy": 0.029, "cohesive energy": 0.1}, "volume_above_measured_percent": 0.1}, {"method": "r²SCAN", "program": "ABINIT 10.8.3", "notes": ["Its formation energy is from fcc Sr (space group Fm-3m, ferromagnetic in r²SCAN, unlike the real metal; the moments lower it by about 8 meV per atom), ω-Ti (space group P6/mmm, lower in r²SCAN than its usual form) and O₂ molecules.", "With this program's PAW files, the formation energies of some oxides, nitrides and fluorides lay 0.04 to 0.07 eV per atom from another program's in tests."], "values": {"formation energy": -3.341}, "minus_measured": {"formation energy": 0.046}, "volume_above_measured_percent": 0.3}, {"method": "r²SCAN+D3", "program": "our DFT code", "values": {"formation energy": -3.399}, "minus_measured": {"formation energy": -0.012}, "volume_above_measured_percent": -0.9, "vCPU_hours": 0.062, "longest_run": "Our DFT code, r²SCAN+D3 relaxation (7 atoms, 100 k-points, 7 steps): 34 s on 4 vCPUs (Intel Xeon)", "notes_on_the_results": {"notes": ["Its formation energy is from fcc Sr (space group Fm-3m, ferromagnetic in r²SCAN+D3, unlike the real metal; the moments lower it by about 8 meV per atom), ω-Ti (space group P6/mmm; r²SCAN+D3 puts this form 22 meV per atom lower than hcp Ti) and O₂ molecules."]}}, {"method": "r²SCAN+D4", "program": "our DFT code", "values": {"formation energy": -3.394}, "minus_measured": {"formation energy": -0.007}, "volume_above_measured_percent": -0.5, "vCPU_hours": 0.039, "longest_run": "Our DFT code, r²SCAN+D4 single point with band energies (7 atoms, 100 k-points, bands at 7 k-points): 12 s on 4 vCPUs (Intel Xeon)", "notes_on_the_results": {"notes": ["Its formation energy is from fcc Sr (space group Fm-3m, ferromagnetic in r²SCAN+D4, unlike the real metal; the moments lower it by about 8 meV per atom), ω-Ti (space group P6/mmm; r²SCAN+D4 puts this form 18 meV per atom lower than hcp Ti) and O₂ molecules."]}}, {"method": "r²SCAN+rVV10", "program": "our DFT code", "values": {"formation energy": -3.415, "cohesive energy": 6.3}, "minus_measured": {"formation energy": -0.028, "cohesive energy": 0.26}, "volume_above_measured_percent": -0.8, "vCPU_hours": 0.082, "longest_run": "Our DFT code, r²SCAN+rVV10 single point (7 atoms, 100 k-points, spin-polarised): 29 s on 4 vCPUs (Intel Xeon)", "notes_on_the_results": {"notes": ["Its formation energy is from fcc Sr (space group Fm-3m, ferromagnetic in r²SCAN+rVV10, unlike the real metal; the moments lower it by about 8 meV per atom), ω-Ti (space group P6/mmm, lower in r²SCAN+rVV10 than its usual form) and O₂ molecules."]}}, {"method": "SCAN", "program": "VASP 6.6.1", "values": {"formation energy": -3.371}, "minus_measured": {"formation energy": 0.016}, "volume_above_measured_percent": -0.7, "notes_on_the_results": {"notes": ["Its formation energy is from fcc Sr (space group Fm-3m, ferromagnetic in SCAN, unlike the real metal), ω-Ti (space group P6/mmm, ferrimagnetic in SCAN, unlike the real metal; SCAN puts this form 27 meV per atom lower than hcp Ti) and O₂ molecules."]}}], "hybrid functionals": [{"method": "B3LYP", "program": "our DFT code", "values": {}, "minus_measured": {}, "volume_above_measured_percent": 2.0, "vCPU_hours": 0.99, "longest_run": "Our DFT code, B3LYP relaxation (7 atoms, 75 k-points, 6 steps): 2.1 min on 16 vCPUs (Intel Xeon)"}, {"method": "HSE06", "program": "our DFT code", "values": {"formation energy": -3.158}, "minus_measured": {"formation energy": 0.229}, "volume_above_measured_percent": -0.6, "vCPU_hours": 0.75, "longest_run": "Our DFT code, HSE06 relaxation (7 atoms, 75 k-points, 6 steps): 1.8 min on 16 vCPUs (Intel Xeon)", "notes_on_the_results": {"notes": ["Its formation energy is from fcc Sr (space group Fm-3m, ferromagnetic in the lowest state that our search found in HSE06, unlike the real metal; the moments lower it by about 5 meV per atom), ω-Ti (space group P6/mmm, ferrimagnetic in the lowest state that our search found in HSE06, unlike the real metal; HSE06 puts this form 38 meV per atom lower than hcp Ti) and O₂ molecules."]}}, {"method": "HSE06", "program": "VASP 6.6.1", "values": {"formation energy": -3.164}, "minus_measured": {"formation energy": 0.223}, "volume_above_measured_percent": -0.5, "notes_on_the_results": {"notes": ["Its formation energy is from fcc Sr (space group Fm-3m), ω-Ti (space group P6/mmm, antiferromagnetic in the lowest state that our search found in HSE06, unlike the real metal; HSE06 puts this form 54 meV per atom lower than hcp Ti) and O₂ molecules."]}}, {"method": "HSE06+D3", "program": "our DFT code", "values": {"formation energy": -3.291}, "minus_measured": {"formation energy": 0.096}, "volume_above_measured_percent": -3.6, "vCPU_hours": 0.62, "longest_run": "Our DFT code, HSE06+D3 relaxation (7 atoms, 75 k-points, 6 steps): 65 s on 16 vCPUs (Intel Xeon)", "notes_on_the_results": {"notes": ["Its formation energy is from fcc Sr (space group Fm-3m, ferromagnetic in the lowest state that our search found in HSE06+D3, unlike the real metal; the moments lower it by about 5 meV per atom), ω-Ti (space group P6/mmm, ferrimagnetic in the lowest state that our search found in HSE06+D3, unlike the real metal; HSE06+D3 puts this form 37 meV per atom lower than hcp Ti) and O₂ molecules."]}}, {"method": "HSEsol", "program": "our DFT code", "values": {"formation energy": -3.271}, "minus_measured": {"formation energy": 0.116}, "volume_above_measured_percent": -3.1, "vCPU_hours": 0.31, "longest_run": "Our DFT code, HSEsol relaxation (7 atoms, 75 k-points, 6 steps): 39 s on 16 vCPUs (Intel Xeon)", "notes_on_the_results": {"notes": ["Its formation energy is from fcc Sr (space group Fm-3m, ferromagnetic in the lowest state that our search found in HSEsol, unlike the real metal), ω-Ti (space group P6/mmm, ferrimagnetic in the lowest state that our search found in HSEsol, unlike the real metal; HSEsol puts this form 27 meV per atom lower than hcp Ti) and O₂ molecules."]}}, {"method": "PBE0", "program": "our DFT code", "values": {}, "minus_measured": {}, "volume_above_measured_percent": -0.6, "vCPU_hours": 0.41, "longest_run": "Our DFT code, PBE0 relaxation (7 atoms, 75 k-points, 6 steps): 56 s on 16 vCPUs (Intel Xeon)"}, {"method": "r²SCAN0", "program": "our DFT code", "values": {}, "minus_measured": {}, "volume_above_measured_percent": -1.6, "vCPU_hours": 0.69, "longest_run": "Our DFT code, r²SCAN0 relaxation (7 atoms, 75 k-points, 6 steps): 2.0 min on 16 vCPUs (Intel Xeon)", "notes_on_the_results": {"notes": ["Its formation energy is from fcc Sr (space group Fm-3m, ferromagnetic in the lowest state that our search found in r²SCAN0, unlike the real metal), ω-Ti (space group P6/mmm; r²SCAN0 puts this form 25 meV per atom lower than hcp Ti) and O₂ molecules."]}}, {"method": "r²SCANh", "program": "our DFT code", "values": {}, "minus_measured": {}, "volume_above_measured_percent": -0.6, "vCPU_hours": 0.74, "longest_run": "Our DFT code, r²SCANh single point with band energies (7 atoms, 147 k-points, bands at 4 k-points): 2.1 min on 16 vCPUs (Intel Xeon)", "notes_on_the_results": {"notes": ["Its formation energy is from fcc Sr (space group Fm-3m, ferromagnetic in the lowest state that our search found in r²SCANh, unlike the real metal; the moments lower it by about 15 meV per atom), hcp Ti (space group P6_3/mmc) and O₂ molecules."]}}], "the RPA": [{"method": "RPA", "program": "VASP 6.6.1", "structure_from": "r²SCAN", "qualified_as": {"formation energy": "from hcp Ti"}, "uncertainty_of_the_calculation": {"formation energy": 0.03, "cohesive energy": 0.1}, "notes": ["The RPA's orbitals, r²SCAN's and not PBEsol's, were chosen here partly because they matched measured energies and volumes slightly better, in tests that may have included this crystal."], "values": {"formation energy": -3.32, "cohesive energy": 5.82}, "minus_measured": {"formation energy": 0.07, "cohesive energy": -0.22}}], "quantum Monte Carlo and coupled clusters": [{"method": "AFQMC", "program": "Our DFT code; VASP 6.6.1", "structure_from": "r²SCAN", "uncertainty_of_the_calculation": {"cohesive energy": 0.11}, "notes": ["Our DFT code calculated the energy by auxiliary-field quantum Monte Carlo (AFQMC) for the structure that r²SCAN relaxed, in a supercell of 7 atoms at one k-point, with a basis made from PBEsol's orbitals. VASP carried it to the infinite crystal by the random-phase approximation (RPA) on Hartree–Fock orbitals."], "values": {"cohesive energy": 5.99}, "minus_measured": {"cohesive energy": -0.05}}, {"method": "diffusion Monte Carlo", "program": "QMCPACK 4.4.0; Quantum ESPRESSO 7.5", "structure_from": "r²SCAN", "uncertainty_of_the_calculation": {"cohesive energy": 0.08}, "notes": ["In our tests, compounds of Ti were bound too weakly, by up to 0.8 eV for each such atom, so the cohesive energy of Sr₂TiO₄ may be up to 0.11 eV per atom too low, beyond its error."], "values": {"cohesive energy": 5.92}, "minus_measured": {"cohesive energy": -0.12}}]}, "without_a_value": [{"methods": ["AM05 in VASP"], "why": "It ran, and gave no value of this that we count. Its report says: Elemental O couldn't be calculated in AM05, so there is no formation energy."}, {"methods": ["r²SCAN-L in VASP"], "why": "Our set-up doesn't run it."}, {"methods": ["OFR2 in VASP"], "why": "Our set-up doesn't run it."}]}